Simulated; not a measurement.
{"formula": "RbBO2", "space_group": "R-3c", "property": "cell", "units": {"volume": "Å³ per atom", "a": "Å", "c": "Å"}, "notes": ["The measured volume is a single paper's, mostly at room temperature, and other papers' can differ from it by 1 or 2%.", "A calculated cell leaves out zero-point and thermal expansion, unless its method names them.", "The starting structure is a measured one from the Crystallography Open Database, with 24 atoms in the primitive cell.", "A method without structure_from relaxed the crystal itself. Its time sums all of its runs on this crystal, with any search of magnetic orders. A method with structure_from starts from that ground state, whose runs its time leaves out, and so does one with relaxed_again_from, which then relaxes the crystal by its own method. Runs on elements and free atoms, which many crystals share, are mostly left out too. Machines differ, so like runs' times can differ severalfold. K-points are counted before symmetry."], "measured": [{"quantity": "volume", "value": 16.12, "conditions": "at an unlisted temperature", "source": "Schmid and Schnick, Acta Crystallographica C, 2004; COD 2014187"}, {"quantity": "a", "value": 13.157, "conditions": "at an unlisted temperature", "source": "Schmid and Schnick, Acta Crystallographica C, 2004; COD 2014187"}, {"quantity": "c", "value": 7.743, "conditions": "at an unlisted temperature", "source": "Schmid and Schnick, Acta Crystallographica C, 2004; COD 2014187"}], "calculated": {"learned potentials": [{"method": "MACE-MPA-0 (a learned potential that was trained on PBE), at its own relaxed structure and not DFT's", "program": "UPET 0.3.1; MACE 0.3.16; ASE 3.30", "calculation": "a look by learned potentials", "values": {"volume": 17.31}, "minus_measured": {"volume": 1.19}, "vCPU_hours": 0.63, "longest_run": "The learned potentials MACE-MPA-0, PET-MAD, PET-OMat and PET-OMATPES, relaxation in each (88 atoms): 3.0 min on 4 vCPUs (Intel Xeon)", "time_is_shared_with": ["PET-MAD", "PET-OMATPES", "PET-OMat"]}, {"method": "PET-MAD (a learned potential that was trained on r²SCAN), at its own relaxed structure and not DFT's", "program": "UPET 0.3.1; MACE 0.3.16; ASE 3.30", "calculation": "a look by learned potentials", "values": {"volume": 16.09}, "minus_measured": {"volume": -0.03}, "vCPU_hours": 0.63, "longest_run": "The learned potentials MACE-MPA-0, PET-MAD, PET-OMat and PET-OMATPES, relaxation in each (88 atoms): 3.0 min on 4 vCPUs (Intel Xeon)", "time_is_shared_with": ["PET-OMATPES", "PET-OMat", "MACE-MPA-0"]}, {"method": "PET-OMat (a learned potential that was trained on PBE), at its own relaxed structure and not DFT's", "program": "UPET 0.3.1; MACE 0.3.16; ASE 3.30", "calculation": "a look by learned potentials", "values": {"volume": 17.09}, "minus_measured": {"volume": 0.97}, "vCPU_hours": 0.63, "longest_run": "The learned potentials MACE-MPA-0, PET-MAD, PET-OMat and PET-OMATPES, relaxation in each (88 atoms): 3.0 min on 4 vCPUs (Intel Xeon)", "time_is_shared_with": ["PET-MAD", "PET-OMATPES", "MACE-MPA-0"]}, {"method": "PET-OMATPES (a learned potential that was trained on r²SCAN), at its own relaxed structure and not DFT's", "program": "UPET 0.3.1; MACE 0.3.16; ASE 3.30", "calculation": "a look by learned potentials", "values": {"volume": 16.08}, "minus_measured": {"volume": -0.04}, "vCPU_hours": 0.63, "longest_run": "The learned potentials MACE-MPA-0, PET-MAD, PET-OMat and PET-OMATPES, relaxation in each (88 atoms): 3.0 min on 4 vCPUs (Intel Xeon)", "time_is_shared_with": ["PET-MAD", "PET-OMat", "MACE-MPA-0"]}], "the local density approximation": [{"method": "LDA", "program": "our DFT code", "values": {"volume": 14.86, "a": 12.93, "c": 7.392}, "minus_measured": {"volume": -1.26, "a": -0.227, "c": -0.351}, "volume_above_measured_percent": -7.8, "vCPU_hours": 0.066, "longest_run": "Our DFT code, LDA single point (24 atoms, 3×3×3 k-mesh, spin-polarised): 10 s on 4 vCPUs (AMD EPYC)"}], "GGAs": [{"method": "AM05", "program": "VASP 6.6.1", "values": {"volume": 16.75, "a": 13.196, "c": 7.995}, "minus_measured": {"volume": 0.63, "a": 0.039, "c": 0.252}, "volume_above_measured_percent": 3.9}, {"method": "BLYP", "program": "our DFT code", "values": {"volume": 17.78, "a": 13.384, "c": 8.252}, "minus_measured": {"volume": 1.66, "a": 0.227, "c": 0.509}, "volume_above_measured_percent": 10.3, "vCPU_hours": 0.081, "longest_run": "Our DFT code, BLYP single point (24 atoms, 5×5×5 k-mesh): 9 s on 4 vCPUs (AMD EPYC)"}, {"method": "PBE", "program": "VASP 6.6.1", "values": {"volume": 17.11, "a": 13.29, "c": 8.053}, "minus_measured": {"volume": 0.99, "a": 0.133, "c": 0.31}, "volume_above_measured_percent": 6.1}, {"method": "PBE", "program": "our DFT code", "values": {"volume": 17.12, "a": 13.298, "c": 8.046}, "minus_measured": {"volume": 1.0, "a": 0.141, "c": 0.303}, "volume_above_measured_percent": 6.2, "vCPU_hours": 0.074, "longest_run": "Our DFT code, PBE single point (24 atoms, 3×3×3 k-mesh, spin-polarised): 11 s on 4 vCPUs (AMD EPYC)"}, {"method": "PBEsol", "program": "our DFT code", "values": {"volume": 16.0, "a": 13.11, "c": 7.739}, "minus_measured": {"volume": -0.12, "a": -0.047, "c": -0.004}, "volume_above_measured_percent": -0.8, "vCPU_hours": 0.064, "longest_run": "Our DFT code, PBEsol single point (24 atoms, 5×5×5 k-mesh): 9 s on 4 vCPUs (AMD EPYC)"}, {"method": "PBEsol", "program": "VASP 6.6.1", "values": {"volume": 16.02, "a": 13.118, "c": 7.739}, "minus_measured": {"volume": -0.1, "a": -0.039, "c": -0.004}, "volume_above_measured_percent": -0.6}, {"method": "revPBE", "program": "our DFT code", "values": {"volume": 18.39, "a": 13.484, "c": 8.407}, "minus_measured": {"volume": 2.27, "a": 0.327, "c": 0.664}, "volume_above_measured_percent": 14.0, "vCPU_hours": 0.089, "longest_run": "Our DFT code, revPBE single point (24 atoms, 5×5×5 k-mesh): 10 s on 4 vCPUs (AMD EPYC)"}, {"method": "RPBE", "program": "our DFT code", "values": {"volume": 18.66, "a": 13.545, "c": 8.454}, "minus_measured": {"volume": 2.54, "a": 0.388, "c": 0.711}, "volume_above_measured_percent": 15.7, "vCPU_hours": 0.077, "longest_run": "Our DFT code, RPBE single point (24 atoms, 3×3×3 k-mesh, spin-polarised): 11 s on 4 vCPUs (AMD EPYC)"}], "GGAs with dispersion forces": [{"method": "BEEF-vdW", "program": "VASP 6.6.1", "values": {"volume": 17.35, "a": 13.455, "c": 7.967}, "minus_measured": {"volume": 1.23, "a": 0.298, "c": 0.224}, "volume_above_measured_percent": 7.6}, {"method": "optB86b-vdW", "program": "VASP 6.6.1", "values": {"volume": 15.9, "a": 13.23, "c": 7.553}, "minus_measured": {"volume": -0.22, "a": 0.073, "c": -0.19}, "volume_above_measured_percent": -1.4}, {"method": "optB88-vdW", "program": "VASP 6.6.1", "values": {"volume": 15.93, "a": 13.238, "c": 7.558}, "minus_measured": {"volume": -0.19, "a": 0.081, "c": -0.185}, "volume_above_measured_percent": -1.2}, {"method": "PBE+D3", "program": "our DFT code", "values": {"volume": 16.26, "a": 13.238, "c": 7.716}, "minus_measured": {"volume": 0.14, "a": 0.081, "c": -0.027}, "volume_above_measured_percent": 0.9, "vCPU_hours": 0.061, "longest_run": "Our DFT code, PBE+D3 single point (24 atoms, 5×5×5 k-mesh): 9 s on 4 vCPUs (AMD EPYC)"}, {"method": "rev-vdW-DF2", "program": "VASP 6.6.1", "values": {"volume": 15.99, "a": 13.223, "c": 7.604}, "minus_measured": {"volume": -0.13, "a": 0.066, "c": -0.139}, "volume_above_measured_percent": -0.8}, {"method": "revPBE+D3", "program": "our DFT code", "values": {"volume": 16.65, "a": 13.354, "c": 7.763}, "minus_measured": {"volume": 0.53, "a": 0.197, "c": 0.02}, "volume_above_measured_percent": 3.3, "vCPU_hours": 0.092, "longest_run": "Our DFT code, revPBE+D3 single point with band energies (24 atoms, 3×3×3 k-mesh, bands at 42 k-points): 11 s on 16 vCPUs (AMD EPYC)"}, {"method": "rVV10", "program": "VASP 6.6.1", "values": {"volume": 16.01, "a": 13.252, "c": 7.58}, "minus_measured": {"volume": -0.11, "a": 0.095, "c": -0.163}, "volume_above_measured_percent": -0.7}, {"method": "vdW-DF-cx", "program": "VASP 6.6.1", "values": {"volume": 15.99, "a": 13.223, "c": 7.604}, "minus_measured": {"volume": -0.13, "a": 0.066, "c": -0.139}, "volume_above_measured_percent": -0.8}, {"method": "vdW-DF2", "program": "VASP 6.6.1", "values": {"volume": 16.84, "a": 13.388, "c": 7.811}, "minus_measured": {"volume": 0.72, "a": 0.231, "c": 0.068}, "volume_above_measured_percent": 4.4}, {"method": "vdW-DF3-opt2", "program": "VASP 6.6.1", "values": {"volume": 15.79, "a": 13.188, "c": 7.55}, "minus_measured": {"volume": -0.33, "a": 0.031, "c": -0.193}, "volume_above_measured_percent": -2.0}], "meta-GGAs": [{"method": "LAK", "program": "VASP 6.6.1", "values": {"volume": 15.87, "a": 13.158, "c": 7.622}, "minus_measured": {"volume": -0.25, "a": 0.001, "c": -0.121}, "volume_above_measured_percent": -1.5}, {"method": "MS2", "program": "VASP 6.6.1", "values": {"volume": 16.11, "a": 13.139, "c": 7.759}, "minus_measured": {"volume": -0.01, "a": -0.018, "c": 0.016}, "volume_above_measured_percent": -0.1}, {"method": "revTPSS", "program": "VASP 6.6.1", "values": {"volume": 16.76, "a": 13.209, "c": 7.985}, "minus_measured": {"volume": 0.64, "a": 0.052, "c": 0.242}, "volume_above_measured_percent": 3.9}, {"method": "r²SCAN", "program": "our DFT code", "values": {"volume": 16.12, "a": 13.178, "c": 7.719}, "minus_measured": {"volume": 0.0, "a": 0.021, "c": -0.024}, "volume_above_measured_percent": 0.0, "vCPU_hours": 0.12, "longest_run": "Our DFT code, r²SCAN single point (24 atoms, 3×3×3 k-mesh, spin-polarised): 16 s on 4 vCPUs (AMD EPYC)"}, {"method": "r²SCAN", "program": "VASP 6.6.1", "values": {"volume": 16.14, "a": 13.179, "c": 7.727}, "minus_measured": {"volume": 0.02, "a": 0.022, "c": -0.016}, "volume_above_measured_percent": 0.1}, {"method": "r²SCAN", "program": "ABINIT 10.8.3", "values": {"volume": 16.25, "a": 13.201, "c": 7.752}, "minus_measured": {"volume": 0.13, "a": 0.044, "c": 0.009}, "volume_above_measured_percent": 0.8}, {"method": "r²SCAN+D3", "program": "our DFT code", "values": {"volume": 15.76, "a": 13.16, "c": 7.568}, "minus_measured": {"volume": -0.36, "a": 0.003, "c": -0.175}, "volume_above_measured_percent": -2.2, "vCPU_hours": 0.11, "longest_run": "Our DFT code, r²SCAN+D3 single point (24 atoms, 5×5×5 k-mesh): 11 s on 4 vCPUs (AMD EPYC)"}, {"method": "r²SCAN+D4", "program": "our DFT code", "values": {"volume": 15.9, "a": 13.168, "c": 7.622}, "minus_measured": {"volume": -0.22, "a": 0.011, "c": -0.121}, "volume_above_measured_percent": -1.4, "vCPU_hours": 0.1, "longest_run": "Our DFT code, r²SCAN+D4 single point (24 atoms, 3×3×3 k-mesh, spin-polarised): 13 s on 4 vCPUs (AMD EPYC)"}, {"method": "r²SCAN+rVV10", "program": "our DFT code", "values": {"volume": 15.64, "a": 13.15, "c": 7.518}, "minus_measured": {"volume": -0.48, "a": -0.007, "c": -0.225}, "volume_above_measured_percent": -3.0, "vCPU_hours": 0.12, "longest_run": "Our DFT code, r²SCAN+rVV10 single point (24 atoms, 3×3×3 k-mesh, spin-polarised): 10 s on 4 vCPUs (AMD EPYC)"}], "hybrid functionals": [{"method": "B3LYP", "program": "our DFT code", "values": {"volume": 17.1, "a": 13.269, "c": 8.076}, "minus_measured": {"volume": 0.98, "a": 0.112, "c": 0.333}, "volume_above_measured_percent": 6.1, "vCPU_hours": 0.31, "longest_run": "Our DFT code, B3LYP single point with band energies (24 atoms, 3×3×3 k-mesh, bands at 1 k-point): 22 s on 16 vCPUs (AMD EPYC)"}, {"method": "HSE06", "program": "our DFT code", "values": {"volume": 16.62, "a": 13.192, "c": 7.941}, "minus_measured": {"volume": 0.5, "a": 0.035, "c": 0.198}, "volume_above_measured_percent": 3.1, "vCPU_hours": 0.28, "longest_run": "Our DFT code, HSE06 relaxation (24 atoms, 2×2×2 k-mesh, 7 steps): 18 s on 16 vCPUs (AMD EPYC)"}, {"method": "HSE06", "program": "VASP 6.6.1", "values": {"volume": 16.53, "a": 13.177, "c": 7.912}, "minus_measured": {"volume": 0.41, "a": 0.02, "c": 0.169}, "volume_above_measured_percent": 2.5}, {"method": "HSE06+D3", "program": "our DFT code", "values": {"volume": 15.6, "a": 13.115, "c": 7.539}, "minus_measured": {"volume": -0.52, "a": -0.042, "c": -0.204}, "volume_above_measured_percent": -3.3, "vCPU_hours": 0.26, "longest_run": "Our DFT code, HSE06+D3 relaxation (24 atoms, 2×2×2 k-mesh, 4 steps): 17 s on 16 vCPUs (AMD EPYC)"}, {"method": "HSEsol", "program": "our DFT code", "values": {"volume": 15.8, "a": 13.06, "c": 7.703}, "minus_measured": {"volume": -0.32, "a": -0.097, "c": -0.04}, "volume_above_measured_percent": -2.0, "vCPU_hours": 0.5, "longest_run": "Our DFT code, HSEsol relaxation (24 atoms, 2×2×2 k-mesh, 5 steps): 58 s on 16 vCPUs (AMD EPYC)"}, {"method": "PBE0", "program": "our DFT code", "values": {"volume": 16.59, "a": 13.195, "c": 7.922}, "minus_measured": {"volume": 0.47, "a": 0.038, "c": 0.179}, "volume_above_measured_percent": 2.9, "vCPU_hours": 0.3, "longest_run": "Our DFT code, PBE0 single point with band energies (24 atoms, 3×3×3 k-mesh, bands at 2 k-points): 20 s on 16 vCPUs (AMD EPYC)"}, {"method": "r²SCAN0", "program": "our DFT code", "values": {"volume": 15.95, "a": 13.118, "c": 7.707}, "minus_measured": {"volume": -0.17, "a": -0.039, "c": -0.036}, "volume_above_measured_percent": -1.0, "vCPU_hours": 0.36, "longest_run": "Our DFT code, r²SCAN0 single point with band energies (24 atoms, 3×3×3 k-mesh, bands at 1 k-point): 32 s on 16 vCPUs (AMD EPYC)"}, {"method": "r²SCANh", "program": "our DFT code", "values": {"volume": 16.09, "a": 13.159, "c": 7.725}, "minus_measured": {"volume": -0.03, "a": 0.002, "c": -0.018}, "volume_above_measured_percent": -0.2, "vCPU_hours": 0.26, "longest_run": "Our DFT code, r²SCAN single point (24 atoms, 3×3×3 k-mesh, spin-polarised): 16 s on 4 vCPUs (AMD EPYC)"}]}, "without_a_value": [{"methods": ["SCAN in VASP"], "why": "Our set-up doesn't run it."}, {"methods": ["r²SCAN-L in VASP"], "why": "Our set-up doesn't run it."}, {"methods": ["OFR2 in VASP"], "why": "Our set-up doesn't run it."}]}